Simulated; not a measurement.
{"formula": "BeAl2O4", "space_group": "Pnma", "property": "formation and cohesive energy", "units": {"formation energy": "eV per atom", "cohesive energy": "eV per atom"}, "notes": ["A measured enthalpy of formation is usually for about 298 K, and from the elements in their standard states. It includes zero-point motion and the heat that the compound and its elements take up from 0 K, which a calculated formation energy leaves out.", "The measured volume is a single paper's, mostly at room temperature, and other papers' can differ from it by 1 or 2%.", "The starting structure is a measured one from the Crystallography Open Database, with 28 atoms in the primitive cell.", "A method without structure_from relaxed the crystal itself. Its time sums all of its runs on this crystal, with any search of magnetic orders. A method with structure_from starts from that ground state, whose runs its time leaves out, and so does one with relaxed_again_from, which then relaxes the crystal by its own method. Runs on elements and free atoms, which many crystals share, are mostly left out too. Machines differ, so like runs' times can differ severalfold. K-points are counted before symmetry."], "measured": [{"quantity": "enthalpy of formation", "value": -3.407, "conditions": "at room temperature, taken here to be of the form with space group Pnma", "source": "quoted by Friedrich et al., arXiv:1811.08952, 2018"}, {"quantity": "cohesive energy", "value": 6.34, "conditions": "as an enthalpy, which we made from the first enthalpy of formation above and the elements' measured enthalpies of atomisation at 298 K", "source": "for the elements, Cox et al., CODATA Key Values for Thermodynamics, 1989", "remark": "Vibrations, and the free atoms' spin–orbit coupling, usually put such a value below the cohesive energy that is calculated without them, most of all with light or with heavy elements."}], "calculated": {"learned potentials": [{"method": "MACE-MPA-0 (a learned potential that was trained on PBE), at its own relaxed structure and not DFT's", "program": "UPET 0.3.1; MACE 0.3.16; ASE 3.30", "values": {"formation energy": -2.909}, "minus_measured": {"formation energy": 0.498}, "vCPU_hours": 1.0, "longest_run": "The learned potentials MACE-MPA-0, PET-MAD, PET-OMat and PET-OMATPES, relaxation in each (136 atoms): 2.4 min on 16 vCPUs (AMD EPYC)", "time_is_shared_with": ["PET-MAD", "PET-OMATPES", "PET-OMat"]}, {"method": "PET-MAD (a learned potential that was trained on r²SCAN), at its own relaxed structure and not DFT's", "program": "UPET 0.3.1; MACE 0.3.16; ASE 3.30", "values": {"formation energy": -3.236}, "minus_measured": {"formation energy": 0.171}, "vCPU_hours": 1.0, "longest_run": "The learned potentials MACE-MPA-0, PET-MAD, PET-OMat and PET-OMATPES, relaxation in each (136 atoms): 2.4 min on 16 vCPUs (AMD EPYC)", "time_is_shared_with": ["PET-OMATPES", "PET-OMat", "MACE-MPA-0"]}, {"method": "PET-OMat (a learned potential that was trained on PBE), at its own relaxed structure and not DFT's", "program": "UPET 0.3.1; MACE 0.3.16; ASE 3.30", "values": {"formation energy": -2.955}, "minus_measured": {"formation energy": 0.452}, "vCPU_hours": 1.0, "longest_run": "The learned potentials MACE-MPA-0, PET-MAD, PET-OMat and PET-OMATPES, relaxation in each (136 atoms): 2.4 min on 16 vCPUs (AMD EPYC)", "time_is_shared_with": ["PET-MAD", "PET-OMATPES", "MACE-MPA-0"]}, {"method": "PET-OMATPES (a learned potential that was trained on r²SCAN), at its own relaxed structure and not DFT's", "program": "UPET 0.3.1; MACE 0.3.16; ASE 3.30", "values": {"formation energy": -3.247}, "minus_measured": {"formation energy": 0.16}, "vCPU_hours": 1.0, "longest_run": "The learned potentials MACE-MPA-0, PET-MAD, PET-OMat and PET-OMATPES, relaxation in each (136 atoms): 2.4 min on 16 vCPUs (AMD EPYC)", "time_is_shared_with": ["PET-MAD", "PET-OMat", "MACE-MPA-0"]}], "the local density approximation": [{"method": "LDA", "program": "our DFT code", "notes": ["Its PAW files were made for PBE, and in tests two programs' LDA formation energies typically differed by 0.01 eV per atom, and by 0.02 in oxides."], "values": {"formation energy": -3.341}, "minus_measured": {"formation energy": 0.066}, "volume_above_measured_percent": -2.1, "vCPU_hours": 0.13, "longest_run": "Our DFT code, LDA relaxation (28 atoms, 48 k-points, 5 steps): 25 s on 4 vCPUs (Intel Xeon)"}], "GGAs": [{"method": "BLYP", "program": "our DFT code", "values": {"formation energy": -3.135}, "minus_measured": {"formation energy": 0.272}, "volume_above_measured_percent": 4.9, "vCPU_hours": 0.13, "longest_run": "Our DFT code, BLYP relaxation (28 atoms, 48 k-points, 7 steps): 36 s on 4 vCPUs (Intel Xeon)"}, {"method": "PBE", "program": "VASP 6.6.1", "values": {"formation energy": -2.927}, "minus_measured": {"formation energy": 0.48}, "volume_above_measured_percent": 3.2}, {"method": "PBE", "program": "our DFT code", "values": {"formation energy": -2.928}, "minus_measured": {"formation energy": 0.479}, "volume_above_measured_percent": 3.1, "vCPU_hours": 0.13, "longest_run": "Our DFT code, PBE relaxation (28 atoms, 48 k-points, 5 steps): 34 s on 4 vCPUs (Intel Xeon)"}, {"method": "PBEsol", "program": "our DFT code", "values": {"formation energy": -3.031}, "minus_measured": {"formation energy": 0.376}, "volume_above_measured_percent": 0.8, "vCPU_hours": 0.1, "longest_run": "Our DFT code, PBEsol relaxation (28 atoms, 48 k-points, 4 steps): 23 s on 4 vCPUs (Intel Xeon)"}, {"method": "PBEsol", "program": "VASP 6.6.1", "values": {"formation energy": -3.037}, "minus_measured": {"formation energy": 0.37}, "volume_above_measured_percent": 0.9}, {"method": "revPBE", "program": "our DFT code", "values": {"formation energy": -2.761}, "minus_measured": {"formation energy": 0.646}, "volume_above_measured_percent": 4.9, "vCPU_hours": 0.14, "longest_run": "Our DFT code, revPBE relaxation (28 atoms, 48 k-points, 6 steps): 44 s on 4 vCPUs (Intel Xeon)"}, {"method": "RPBE", "program": "our DFT code", "values": {"formation energy": -2.74}, "minus_measured": {"formation energy": 0.667}, "volume_above_measured_percent": 5.5, "vCPU_hours": 0.14, "longest_run": "Our DFT code, RPBE relaxation (28 atoms, 48 k-points, 6 steps): 33 s on 4 vCPUs (Intel Xeon)"}], "GGAs with dispersion forces": [{"method": "BEEF-vdW", "program": "VASP 6.6.1", "values": {"formation energy": -2.96}, "minus_measured": {"formation energy": 0.447}, "volume_above_measured_percent": 3.6}, {"method": "optB86b-vdW", "program": "VASP 6.6.1", "values": {"formation energy": -3.163}, "minus_measured": {"formation energy": 0.244}, "volume_above_measured_percent": 1.9}, {"method": "optB88-vdW", "program": "VASP 6.6.1", "values": {"formation energy": -3.275}, "minus_measured": {"formation energy": 0.132}, "volume_above_measured_percent": 2.3}, {"method": "PBE+D3", "program": "our DFT code", "values": {"formation energy": -3.0}, "minus_measured": {"formation energy": 0.407}, "volume_above_measured_percent": 1.0, "vCPU_hours": 0.17, "longest_run": "Our DFT code, PBE+D3 relaxation (28 atoms, 48 k-points, 5 steps): 54 s on 4 vCPUs (Intel Xeon)"}, {"method": "rev-vdW-DF2", "program": "VASP 6.6.1", "values": {"formation energy": -3.155}, "minus_measured": {"formation energy": 0.252}, "volume_above_measured_percent": 2.0}, {"method": "revPBE+D3", "program": "our DFT code", "values": {"formation energy": -2.903}, "minus_measured": {"formation energy": 0.504}, "volume_above_measured_percent": 0.7, "vCPU_hours": 0.16, "longest_run": "Our DFT code, revPBE+D3 relaxation (28 atoms, 48 k-points, 6 steps): 39 s on 4 vCPUs (Intel Xeon)"}, {"method": "rVV10", "program": "VASP 6.6.1", "values": {"formation energy": -3.137}, "minus_measured": {"formation energy": 0.27}, "volume_above_measured_percent": 4.0}, {"method": "vdW-DF-cx", "program": "VASP 6.6.1", "values": {"formation energy": -3.105}, "minus_measured": {"formation energy": 0.302}, "volume_above_measured_percent": 1.6}, {"method": "vdW-DF2", "program": "VASP 6.6.1", "values": {"formation energy": -3.3}, "minus_measured": {"formation energy": 0.107}, "volume_above_measured_percent": 6.2}, {"method": "vdW-DF3-opt2", "program": "VASP 6.6.1", "values": {"formation energy": -3.191}, "minus_measured": {"formation energy": 0.216}, "volume_above_measured_percent": 1.6}, {"method": "BEEF-vdW, with its ensemble's spread", "program": "VASP 6.6.1", "relaxed_again_from": "r²SCAN", "uncertainty_of_the_calculation": {"formation energy": 0.37}, "values": {"formation energy": -2.96}, "minus_measured": {"formation energy": 0.447}}], "meta-GGAs": [{"method": "LAK", "program": "VASP 6.6.1", "values": {"formation energy": -3.19}, "minus_measured": {"formation energy": 0.217}, "volume_above_measured_percent": 0.9}, {"method": "MS2", "program": "VASP 6.6.1", "values": {"formation energy": -3.086}, "minus_measured": {"formation energy": 0.321}, "volume_above_measured_percent": -0.2}, {"method": "revTPSS", "program": "VASP 6.6.1", "notes": ["In our tests this functional took one or more elements, which it isn't run on, to energies that seem too low by over 0.1 eV per atom. A compound could do the same."], "values": {"formation energy": -3.015}, "minus_measured": {"formation energy": 0.392}, "volume_above_measured_percent": 1.5}, {"method": "r²SCAN", "program": "our DFT code", "values": {"formation energy": -3.232, "cohesive energy": 6.42}, "minus_measured": {"formation energy": 0.175, "cohesive energy": 0.08}, "volume_above_measured_percent": 0.1, "vCPU_hours": 0.33, "longest_run": "Our DFT code, r²SCAN single point (28 atoms, 48 k-points, spin-polarised): 46 s on 4 vCPUs (Intel Xeon)"}, {"method": "r²SCAN", "program": "VASP 6.6.1", "values": {"formation energy": -3.243, "cohesive energy": 6.42}, "minus_measured": {"formation energy": 0.164, "cohesive energy": 0.08}, "volume_above_measured_percent": 0.0}, {"method": "r²SCAN", "program": "ABINIT 10.8.3", "notes": ["With this program's PAW files, the formation energies of some oxides, nitrides and fluorides lay 0.04 to 0.07 eV per atom from another program's in tests."], "values": {"formation energy": -3.217}, "minus_measured": {"formation energy": 0.19}, "volume_above_measured_percent": 0.3}, {"method": "r²SCAN+D3", "program": "our DFT code", "values": {"formation energy": -3.268}, "minus_measured": {"formation energy": 0.139}, "volume_above_measured_percent": -0.9, "vCPU_hours": 0.17, "longest_run": "Our DFT code, r²SCAN+D3 single point (28 atoms, 48 k-points, spin-polarised): 30 s on 4 vCPUs (Intel Xeon)"}, {"method": "r²SCAN+D4", "program": "our DFT code", "values": {"formation energy": -3.282}, "minus_measured": {"formation energy": 0.125}, "volume_above_measured_percent": -0.7, "vCPU_hours": 0.31, "longest_run": "Our DFT code, r²SCAN+D4 single point (28 atoms, 48 k-points, spin-polarised): 73 s on 4 vCPUs (Intel Xeon)"}, {"method": "r²SCAN+rVV10", "program": "our DFT code", "values": {"formation energy": -3.287, "cohesive energy": 6.54}, "minus_measured": {"formation energy": 0.12, "cohesive energy": 0.2}, "volume_above_measured_percent": -0.4, "vCPU_hours": 0.44, "longest_run": "Our DFT code, r²SCAN+rVV10 relaxation (28 atoms, 48 k-points, 5 steps): 51 s on 16 vCPUs (Intel Xeon)"}, {"method": "SCAN", "program": "VASP 6.6.1", "values": {"formation energy": -3.287}, "minus_measured": {"formation energy": 0.12}, "volume_above_measured_percent": -0.5}], "hybrid functionals": [{"method": "B3LYP", "program": "our DFT code", "values": {"formation energy": -3.309}, "minus_measured": {"formation energy": 0.098}, "volume_above_measured_percent": 1.4, "vCPU_hours": 1.5, "longest_run": "Our DFT code, B3LYP relaxation (28 atoms, 18 k-points, 6 steps): 3.8 min on 16 vCPUs (Intel Xeon)"}, {"method": "HSE06", "program": "our DFT code", "values": {"formation energy": -3.092}, "minus_measured": {"formation energy": 0.315}, "volume_above_measured_percent": -0.3, "vCPU_hours": 1.0, "longest_run": "Our DFT code, HSE06 relaxation (28 atoms, 18 k-points, 4 steps): 69 s on 16 vCPUs (Intel Xeon)"}, {"method": "HSE06", "program": "VASP 6.6.1", "values": {"formation energy": -3.082}, "minus_measured": {"formation energy": 0.325}, "volume_above_measured_percent": -0.2}, {"method": "HSE06+D3", "program": "our DFT code", "values": {"formation energy": -3.155}, "minus_measured": {"formation energy": 0.252}, "volume_above_measured_percent": -2.4, "vCPU_hours": 1.1, "longest_run": "Our DFT code, HSE06+D3 relaxation (28 atoms, 18 k-points, 5 steps): 83 s on 16 vCPUs (Intel Xeon)"}, {"method": "HSEsol", "program": "our DFT code", "values": {"formation energy": -3.192}, "minus_measured": {"formation energy": 0.215}, "volume_above_measured_percent": -1.9, "vCPU_hours": 1.9, "longest_run": "Our DFT code, HSEsol relaxation (28 atoms, 18 k-points, 5 steps): 4.1 min on 16 vCPUs (Intel Xeon)"}, {"method": "PBE0", "program": "our DFT code", "values": {"formation energy": -3.104}, "minus_measured": {"formation energy": 0.303}, "volume_above_measured_percent": -0.3, "vCPU_hours": 1.1, "longest_run": "Our DFT code, PBE0 relaxation (28 atoms, 18 k-points, 4 steps): 2.5 min on 16 vCPUs (Intel Xeon)"}, {"method": "r²SCAN0", "program": "our DFT code", "values": {"formation energy": -3.309}, "minus_measured": {"formation energy": 0.098}, "volume_above_measured_percent": -1.9, "vCPU_hours": 0.81, "longest_run": "Our DFT code, r²SCAN0 relaxation (28 atoms, 18 k-points, 5 steps): 85 s on 16 vCPUs (Intel Xeon)"}, {"method": "r²SCANh", "program": "our DFT code", "values": {"formation energy": -3.264}, "minus_measured": {"formation energy": 0.143}, "volume_above_measured_percent": -0.8, "vCPU_hours": 0.86, "longest_run": "Our DFT code, r²SCANh relaxation (28 atoms, 18 k-points, 4 steps): 71 s on 16 vCPUs (Intel Xeon)"}], "the RPA": [{"method": "RPA", "program": "VASP 6.6.1", "structure_from": "r²SCAN", "uncertainty_of_the_calculation": {"formation energy": 0.03, "cohesive energy": 0.05}, "notes": ["The RPA's orbitals, r²SCAN's and not PBEsol's, were chosen here partly because they matched measured energies and volumes slightly better, in tests that may have included this crystal."], "values": {"formation energy": -3.33, "cohesive energy": 6.11}, "minus_measured": {"formation energy": 0.08, "cohesive energy": -0.23}}], "quantum Monte Carlo and coupled clusters": [{"method": "diffusion Monte Carlo", "program": "QMCPACK 4.4.0; Quantum ESPRESSO 7.5", "structure_from": "r²SCAN", "uncertainty_of_the_calculation": {"cohesive energy": 0.07}, "values": {"cohesive energy": 6.37}, "minus_measured": {"cohesive energy": 0.03}}]}, "without_a_value": [{"methods": ["AM05 in VASP"], "why": "It ran, and gave no value of this that we count. Its report says: Elemental O couldn't be calculated in AM05, so there is no formation energy."}, {"methods": ["r²SCAN-L in VASP"], "why": "Our set-up doesn't run it."}, {"methods": ["OFR2 in VASP"], "why": "Our set-up doesn't run it."}, {"methods": ["AFQMC on cohesion, on r²SCAN in our DFT code"], "why": "Our set-up doesn't run it: Its cell has over 96 electrons to be walked, which is too many for the memory that a run is given here, in the larger basis that a cohesive energy needs."}]}